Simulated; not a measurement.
{"formula": "NdScO3", "space_group": "Pnma", "property": "cell", "units": {"volume": "Å³ per atom", "a": "Å", "b": "Å", "c": "Å"}, "notes": ["The measured volume is a single paper's, mostly at room temperature, and other papers' can differ from it by 1 or 2%.", "A calculated cell leaves out zero-point and thermal expansion, unless its method names them.", "The starting structure is a measured one from the Crystallography Open Database, with 20 atoms in the primitive cell.", "Our PAW files hold the 4f electrons of Nd in the core, as those of a trivalent ion, so its 4f moments and levels are left out unless a method treats that shell by name.", "A method without structure_from relaxed the crystal itself. Its time sums all of its runs on this crystal, with any search of magnetic orders. A method with structure_from starts from that ground state, whose runs its time leaves out, and so does one with relaxed_again_from, which then relaxes the crystal by its own method. Runs on elements and free atoms, which many crystals share, are mostly left out too. Machines differ, so like runs' times can differ severalfold. K-points are counted before symmetry."], "measured": [{"quantity": "volume", "value": 12.91, "conditions": "at an unlisted temperature", "source": "Liferovich and Mitchell, Journal of Solid State Chemistry 177, 2188, 2004; COD 1532827"}, {"quantity": "a", "value": 5.777, "conditions": "at an unlisted temperature", "source": "Liferovich and Mitchell, Journal of Solid State Chemistry 177, 2188, 2004; COD 1532827"}, {"quantity": "b", "value": 8.007, "conditions": "at an unlisted temperature", "source": "Liferovich and Mitchell, Journal of Solid State Chemistry 177, 2188, 2004; COD 1532827"}, {"quantity": "c", "value": 5.581, "conditions": "at an unlisted temperature", "source": "Liferovich and Mitchell, Journal of Solid State Chemistry 177, 2188, 2004; COD 1532827"}], "calculated": {"the local density approximation": [{"method": "LDA", "program": "our DFT code", "values": {"volume": 12.41, "a": 5.724, "b": 7.889, "c": 5.497}, "minus_measured": {"volume": -0.5, "a": -0.053, "b": -0.118, "c": -0.084}, "volume_above_measured_percent": -3.8, "vCPU_hours": 0.12, "longest_run": "Our DFT code, LDA relaxation (20 atoms, 36 k-points, 6 steps): 40 s on 4 vCPUs (Intel Xeon)"}], "GGAs": [{"method": "AM05", "program": "VASP 6.6.1", "values": {"volume": 12.79, "a": 5.771, "b": 7.986, "c": 5.548}, "minus_measured": {"volume": -0.12, "a": -0.006, "b": -0.021, "c": -0.033}, "volume_above_measured_percent": -0.9}, {"method": "BLYP", "program": "our DFT code", "values": {"volume": 13.61, "a": 5.892, "b": 8.165, "c": 5.657}, "minus_measured": {"volume": 0.7, "a": 0.115, "b": 0.158, "c": 0.076}, "volume_above_measured_percent": 5.4, "vCPU_hours": 0.14, "longest_run": "Our DFT code, BLYP relaxation (20 atoms, 36 k-points, 6 steps): 46 s on 4 vCPUs (Intel Xeon)"}, {"method": "PBE", "program": "VASP 6.6.1", "values": {"volume": 13.19, "a": 5.829, "b": 8.077, "c": 5.604}, "minus_measured": {"volume": 0.28, "a": 0.052, "b": 0.07, "c": 0.023}, "volume_above_measured_percent": 2.2}, {"method": "PBE", "program": "our DFT code", "values": {"volume": 13.21, "a": 5.834, "b": 8.081, "c": 5.606}, "minus_measured": {"volume": 0.3, "a": 0.057, "b": 0.074, "c": 0.025}, "volume_above_measured_percent": 2.4, "vCPU_hours": 0.074, "longest_run": "Our DFT code, PBE relaxation (20 atoms, 36 k-points, 6 steps): 19 s on 4 vCPUs (AMD EPYC)"}, {"method": "PBEsol", "program": "our DFT code", "values": {"volume": 12.76, "a": 5.771, "b": 7.973, "c": 5.545}, "minus_measured": {"volume": -0.15, "a": -0.006, "b": -0.034, "c": -0.036}, "volume_above_measured_percent": -1.2, "vCPU_hours": 0.13, "longest_run": "Our DFT code, PBEsol relaxation (20 atoms, 36 k-points, 6 steps): 43 s on 4 vCPUs (Intel Xeon)"}, {"method": "PBEsol", "program": "VASP 6.6.1", "values": {"volume": 12.74, "a": 5.767, "b": 7.97, "c": 5.544}, "minus_measured": {"volume": -0.17, "a": -0.01, "b": -0.037, "c": -0.037}, "volume_above_measured_percent": -1.3}, {"method": "revPBE", "program": "our DFT code", "values": {"volume": 13.47, "a": 5.866, "b": 8.144, "c": 5.638}, "minus_measured": {"volume": 0.56, "a": 0.089, "b": 0.137, "c": 0.057}, "volume_above_measured_percent": 4.3, "vCPU_hours": 0.12, "longest_run": "Our DFT code, revPBE relaxation (20 atoms, 36 k-points, 6 steps): 41 s on 4 vCPUs (AMD EPYC)"}, {"method": "RPBE", "program": "our DFT code", "values": {"volume": 13.56, "a": 5.877, "b": 8.168, "c": 5.65}, "minus_measured": {"volume": 0.65, "a": 0.1, "b": 0.161, "c": 0.069}, "volume_above_measured_percent": 5.1, "vCPU_hours": 0.17, "longest_run": "Our DFT code, RPBE relaxation (20 atoms, 36 k-points, 7 steps): 58 s on 4 vCPUs (Intel Xeon)"}], "GGAs with dispersion forces": [{"method": "BEEF-vdW", "program": "VASP 6.6.1", "values": {"volume": 13.31, "a": 5.847, "b": 8.099, "c": 5.623}, "minus_measured": {"volume": 0.4, "a": 0.07, "b": 0.092, "c": 0.042}, "volume_above_measured_percent": 3.1}, {"method": "optB86b-vdW", "program": "VASP 6.6.1", "values": {"volume": 12.94, "a": 5.799, "b": 8.007, "c": 5.573}, "minus_measured": {"volume": 0.03, "a": 0.022, "b": 0.0, "c": -0.008}, "volume_above_measured_percent": 0.2}, {"method": "optB88-vdW", "program": "VASP 6.6.1", "values": {"volume": 13.06, "a": 5.818, "b": 8.031, "c": 5.59}, "minus_measured": {"volume": 0.15, "a": 0.041, "b": 0.024, "c": 0.009}, "volume_above_measured_percent": 1.2}, {"method": "PBE+D3", "program": "our DFT code", "values": {"volume": 12.95, "a": 5.799, "b": 8.017, "c": 5.572}, "minus_measured": {"volume": 0.04, "a": 0.022, "b": 0.01, "c": -0.009}, "volume_above_measured_percent": 0.4, "vCPU_hours": 0.088, "longest_run": "Our DFT code, PBE+D3 relaxation (20 atoms, 36 k-points, 7 steps): 22 s on 4 vCPUs (AMD EPYC)"}, {"method": "rev-vdW-DF2", "program": "VASP 6.6.1", "values": {"volume": 12.96, "a": 5.803, "b": 8.013, "c": 5.576}, "minus_measured": {"volume": 0.05, "a": 0.026, "b": 0.006, "c": -0.005}, "volume_above_measured_percent": 0.4}, {"method": "revPBE+D3", "program": "our DFT code", "values": {"volume": 12.96, "a": 5.799, "b": 8.018, "c": 5.573}, "minus_measured": {"volume": 0.05, "a": 0.022, "b": 0.011, "c": -0.008}, "volume_above_measured_percent": 0.4, "vCPU_hours": 0.14, "longest_run": "Our DFT code, revPBE+D3 relaxation (20 atoms, 36 k-points, 6 steps): 43 s on 4 vCPUs (Intel Xeon)"}, {"method": "rVV10", "program": "VASP 6.6.1", "values": {"volume": 13.32, "a": 5.853, "b": 8.087, "c": 5.627}, "minus_measured": {"volume": 0.41, "a": 0.076, "b": 0.08, "c": 0.046}, "volume_above_measured_percent": 3.2}, {"method": "vdW-DF-cx", "program": "VASP 6.6.1", "values": {"volume": 12.82, "a": 5.781, "b": 7.981, "c": 5.557}, "minus_measured": {"volume": -0.09, "a": 0.004, "b": -0.026, "c": -0.024}, "volume_above_measured_percent": -0.7}, {"method": "vdW-DF2", "program": "VASP 6.6.1", "values": {"volume": 13.8, "a": 5.922, "b": 8.188, "c": 5.69}, "minus_measured": {"volume": 0.89, "a": 0.145, "b": 0.181, "c": 0.109}, "volume_above_measured_percent": 6.9}, {"method": "vdW-DF3-opt2", "program": "VASP 6.6.1", "values": {"volume": 12.91, "a": 5.795, "b": 7.999, "c": 5.568}, "minus_measured": {"volume": 0.0, "a": 0.018, "b": -0.008, "c": -0.013}, "volume_above_measured_percent": 0.0}], "meta-GGAs": [{"method": "LAK", "program": "VASP 6.6.1", "values": {"volume": 13.28, "a": 5.838, "b": 8.092, "c": 5.622}, "minus_measured": {"volume": 0.37, "a": 0.061, "b": 0.085, "c": 0.041}, "volume_above_measured_percent": 2.9}, {"method": "MS2", "program": "VASP 6.6.1", "values": {"volume": 12.85, "a": 5.77, "b": 8.014, "c": 5.559}, "minus_measured": {"volume": -0.06, "a": -0.007, "b": 0.007, "c": -0.022}, "volume_above_measured_percent": -0.4}, {"method": "revTPSS", "program": "VASP 6.6.1", "values": {"volume": 12.98, "a": 5.798, "b": 8.023, "c": 5.581}, "minus_measured": {"volume": 0.07, "a": 0.021, "b": 0.016, "c": 0.0}, "volume_above_measured_percent": 0.6}, {"method": "r²SCAN", "program": "our DFT code", "values": {"volume": 12.98, "a": 5.8, "b": 8.02, "c": 5.579}, "minus_measured": {"volume": 0.07, "a": 0.023, "b": 0.013, "c": -0.002}, "volume_above_measured_percent": 0.5, "vCPU_hours": 0.17, "longest_run": "Our DFT code, r²SCAN relaxation (20 atoms, 36 k-points, 7 steps): 43 s on 4 vCPUs (AMD EPYC)"}, {"method": "r²SCAN", "program": "VASP 6.6.1", "values": {"volume": 12.96, "a": 5.794, "b": 8.018, "c": 5.579}, "minus_measured": {"volume": 0.05, "a": 0.017, "b": 0.011, "c": -0.002}, "volume_above_measured_percent": 0.4}, {"method": "r²SCAN+D3", "program": "our DFT code", "values": {"volume": 12.86, "a": 5.784, "b": 7.992, "c": 5.564}, "minus_measured": {"volume": -0.05, "a": 0.007, "b": -0.015, "c": -0.017}, "volume_above_measured_percent": -0.4, "vCPU_hours": 0.2, "longest_run": "Our DFT code, r²SCAN+D3 relaxation (20 atoms, 36 k-points, 7 steps): 68 s on 4 vCPUs (Intel Xeon)"}, {"method": "r²SCAN+D4", "program": "our DFT code", "values": {"volume": 12.89, "a": 5.786, "b": 8, "c": 5.567}, "minus_measured": {"volume": -0.02, "a": 0.009, "b": -0.007, "c": -0.014}, "volume_above_measured_percent": -0.2, "vCPU_hours": 0.2, "longest_run": "Our DFT code, r²SCAN+D4 relaxation (20 atoms, 36 k-points, 7 steps): 67 s on 4 vCPUs (Intel Xeon)"}, {"method": "r²SCAN+rVV10", "program": "our DFT code", "values": {"volume": 12.87, "a": 5.785, "b": 7.993, "c": 5.565}, "minus_measured": {"volume": -0.04, "a": 0.008, "b": -0.014, "c": -0.016}, "volume_above_measured_percent": -0.3, "vCPU_hours": 0.24, "longest_run": "Our DFT code, r²SCAN+rVV10 single point (20 atoms, 36 k-points, spin-polarised): 57 s on 4 vCPUs (Intel Xeon)"}, {"method": "SCAN", "program": "VASP 6.6.1", "values": {"volume": 12.88, "a": 5.777, "b": 8.007, "c": 5.568}, "minus_measured": {"volume": -0.03, "a": 0.0, "b": 0.0, "c": -0.013}, "volume_above_measured_percent": -0.3}], "hybrid functionals": [{"method": "B3LYP", "program": "our DFT code", "values": {"volume": 13.27, "a": 5.841, "b": 8.09, "c": 5.614}, "minus_measured": {"volume": 0.36, "a": 0.064, "b": 0.083, "c": 0.033}, "volume_above_measured_percent": 2.8, "vCPU_hours": 1.2, "longest_run": "Our DFT code, B3LYP relaxation (20 atoms, 18 k-points, 6 steps): 3.1 min on 16 vCPUs (AMD EPYC)"}, {"method": "HSE06", "program": "our DFT code", "values": {"volume": 12.91, "a": 5.791, "b": 8.008, "c": 5.569}, "minus_measured": {"volume": 0.0, "a": 0.014, "b": 0.001, "c": -0.012}, "volume_above_measured_percent": 0.0, "vCPU_hours": 1.1, "longest_run": "Our DFT code, HSE06 relaxation (20 atoms, 18 k-points, 4 steps): 2.2 min on 16 vCPUs (AMD EPYC)"}, {"method": "HSE06+D3", "program": "our DFT code", "values": {"volume": 12.59, "a": 5.744, "b": 7.932, "c": 5.525}, "minus_measured": {"volume": -0.32, "a": -0.033, "b": -0.075, "c": -0.056}, "volume_above_measured_percent": -2.5, "vCPU_hours": 1.0, "longest_run": "Our DFT code, HSE06+D3 relaxation (20 atoms, 18 k-points, 6 steps): 1.9 min on 16 vCPUs (AMD EPYC)"}, {"method": "HSEsol", "program": "our DFT code", "values": {"volume": 12.61, "a": 5.748, "b": 7.94, "c": 5.528}, "minus_measured": {"volume": -0.3, "a": -0.029, "b": -0.067, "c": -0.053}, "volume_above_measured_percent": -2.3, "vCPU_hours": 1.3, "longest_run": "Our DFT code, HSEsol relaxation (20 atoms, 18 k-points, 6 steps): 3.3 min on 16 vCPUs (Intel Xeon)"}, {"method": "PBE0", "program": "our DFT code", "values": {"volume": 12.92, "a": 5.791, "b": 8.008, "c": 5.57}, "minus_measured": {"volume": 0.01, "a": 0.014, "b": 0.001, "c": -0.011}, "volume_above_measured_percent": 0.1, "vCPU_hours": 0.99, "longest_run": "Our DFT code, PBE0 relaxation (20 atoms, 18 k-points, 4 steps): 2.2 min on 16 vCPUs (Intel Xeon)"}, {"method": "r²SCAN0", "program": "our DFT code", "values": {"volume": 12.81, "a": 5.774, "b": 7.984, "c": 5.559}, "minus_measured": {"volume": -0.1, "a": -0.003, "b": -0.023, "c": -0.022}, "volume_above_measured_percent": -0.7, "vCPU_hours": 2.1, "longest_run": "Our DFT code, r²SCAN0 relaxation (20 atoms, 18 k-points, 6 steps): 5.1 min on 16 vCPUs (Intel Xeon)"}, {"method": "r²SCANh", "program": "our DFT code", "values": {"volume": 12.91, "a": 5.791, "b": 8.006, "c": 5.569}, "minus_measured": {"volume": 0.0, "a": 0.014, "b": -0.001, "c": -0.012}, "volume_above_measured_percent": 0.0, "vCPU_hours": 1.0, "longest_run": "Our DFT code, r²SCANh relaxation (20 atoms, 18 k-points, 4 steps): 2.1 min on 16 vCPUs (Intel Xeon)"}]}, "without_a_value": [{"methods": ["HSE06 in VASP"], "why": "Our set-up doesn't run it."}, {"methods": ["r²SCAN in ABINIT"], "why": "Our set-up doesn't run it."}, {"methods": ["r²SCAN-L in VASP"], "why": "Our set-up doesn't run it."}, {"methods": ["OFR2 in VASP"], "why": "Our set-up doesn't run it."}]}